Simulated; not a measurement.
{"formula": "Sr2RuO4", "space_group": "I4/mmm", "property": "cell", "units": {"volume": "Å³ per atom", "a": "Å", "c": "Å"}, "notes": ["The measured volume is a single paper's, mostly at room temperature, and other papers' can differ from it by 1 or 2%.", "A calculated cell leaves out zero-point and thermal expansion, unless its method names them.", "The starting structure is a measured one from the Crystallography Open Database, with 7 atoms in the primitive cell.", "Each ground state has the lowest of a few collinear magnetic orders, which needn't be the real crystal's.", "A method without structure_from relaxed the crystal itself. Its time sums all of its runs on this crystal, with any search of magnetic orders. A method with structure_from starts from that ground state, whose runs its time leaves out, and so does one with relaxed_again_from, which then relaxes the crystal by its own method. Runs on elements and free atoms, which many crystals share, are mostly left out too. Machines differ, so like runs' times can differ severalfold. K-points are counted before symmetry."], "notes_on_several_methods": [{"methods": ["AM05", "BLYP", "revPBE", "RPBE", "BEEF-vdW", "optB88-vdW", "rVV10", "vdW-DF-cx", "vdW-DF2", "vdW-DF3-opt2", "LAK", "MS2", "revTPSS", "r²SCAN", "r²SCAN+D3", "r²SCAN+D4", "r²SCAN+rVV10", "SCAN"], "note": "The ground state's runs didn't search the filling of the open d or f shell, so a state of lower energy, perhaps with a gap, may have been missed."}], "measured": [{"quantity": "volume", "value": 13.6, "conditions": "at an unlisted temperature", "source": "Miwa et al., Journal of the European Ceramic Society, 2007; COD 1542588"}, {"quantity": "a", "value": 3.871, "conditions": "at an unlisted temperature", "source": "Miwa et al., Journal of the European Ceramic Society, 2007; COD 1542588"}, {"quantity": "c", "value": 12.702, "conditions": "at an unlisted temperature", "source": "Miwa et al., Journal of the European Ceramic Society, 2007; COD 1542588"}], "calculated": {"the local density approximation": [{"method": "LDA", "program": "our DFT code", "values": {"volume": 12.89, "a": 3.794, "c": 12.54}, "minus_measured": {"volume": -0.71, "a": -0.077, "c": -0.162}, "volume_above_measured_percent": -5.2, "magnetic_order": "none", "vCPU_hours": 0.23, "longest_run": "Our DFT code, LDA relaxation (7 atoms, 400 k-points, spin-polarised, 6 steps): 48 s on 4 vCPUs (Intel Xeon)"}], "GGAs": [{"method": "AM05", "program": "VASP 6.6.1", "values": {"volume": 13.36, "a": 3.835, "c": 12.713}, "minus_measured": {"volume": -0.24, "a": -0.036, "c": 0.011}, "volume_above_measured_percent": -1.8, "magnetic_order": "ferromagnetic"}, {"method": "BLYP", "program": "our DFT code", "values": {"volume": 14.4, "a": 3.934, "c": 13.026}, "minus_measured": {"volume": 0.8, "a": 0.063, "c": 0.324}, "volume_above_measured_percent": 5.9, "magnetic_order": "antiferromagnetic", "vCPU_hours": 3.6, "longest_run": "Our DFT code, BLYP relaxation (28 atoms, 96 k-points, spin-polarised, 8 steps): 3.3 min on 16 vCPUs (AMD EPYC)"}, {"method": "PBE", "program": "our DFT code", "values": {"volume": 13.85, "a": 3.878, "c": 12.89}, "minus_measured": {"volume": 0.25, "a": 0.007, "c": 0.188}, "volume_above_measured_percent": 1.9, "magnetic_order": "none", "vCPU_hours": 1.4, "longest_run": "Our DFT code, PBE single point (14 atoms, 64 k-points, spin-polarised, light settings): 74 s on 4 vCPUs (Intel Xeon)"}, {"method": "PBEsol", "program": "our DFT code", "values": {"volume": 13.29, "a": 3.829, "c": 12.686}, "minus_measured": {"volume": -0.31, "a": -0.042, "c": -0.016}, "volume_above_measured_percent": -2.3, "magnetic_order": "none", "vCPU_hours": 0.58, "longest_run": "Our DFT code, PBEsol relaxation (7 atoms, 400 k-points, spin-polarised, 7 steps): 2.1 min on 4 vCPUs (Intel Xeon)"}, {"method": "revPBE", "program": "our DFT code", "values": {"volume": 14.2, "a": 3.915, "c": 12.973}, "minus_measured": {"volume": 0.6, "a": 0.044, "c": 0.271}, "volume_above_measured_percent": 4.5, "magnetic_order": "antiferromagnetic", "vCPU_hours": 4.3, "longest_run": "Our DFT code, revPBE single point with band energies (28 atoms, 400 k-points, bands at 364 k-points, spin-polarised): 3.5 min on 16 vCPUs (AMD EPYC)"}, {"method": "RPBE", "program": "our DFT code", "values": {"volume": 14.32, "a": 3.925, "c": 13.012}, "minus_measured": {"volume": 0.72, "a": 0.054, "c": 0.31}, "volume_above_measured_percent": 5.3, "magnetic_order": "antiferromagnetic", "vCPU_hours": 4.1, "longest_run": "Our DFT code, RPBE single point with band energies (28 atoms, 400 k-points, bands at 357 k-points, spin-polarised): 3.8 min on 16 vCPUs (AMD EPYC)"}], "GGAs with dispersion forces": [{"method": "BEEF-vdW", "program": "VASP 6.6.1", "values": {"volume": 14.15, "a": 3.909, "c": 12.963}, "minus_measured": {"volume": 0.55, "a": 0.038, "c": 0.261}, "volume_above_measured_percent": 4.1, "magnetic_order": "antiferromagnetic"}, {"method": "optB86b-vdW", "program": "VASP 6.6.1", "values": {"volume": 13.56, "a": 3.853, "c": 12.788}, "minus_measured": {"volume": -0.04, "a": -0.018, "c": 0.086}, "volume_above_measured_percent": -0.2, "magnetic_order": "none, undecided"}, {"method": "optB88-vdW", "program": "VASP 6.6.1", "values": {"volume": 13.76, "a": 3.873, "c": 12.84}, "minus_measured": {"volume": 0.16, "a": 0.002, "c": 0.138}, "volume_above_measured_percent": 1.2, "magnetic_order": "antiferromagnetic, undecided"}, {"method": "PBE+D3", "program": "our DFT code", "values": {"volume": 13.57, "a": 3.854, "c": 12.785}, "minus_measured": {"volume": -0.03, "a": -0.017, "c": 0.083}, "volume_above_measured_percent": -0.2, "magnetic_order": "none", "vCPU_hours": 1.3, "longest_run": "Our DFT code, PBE+D3 single point (14 atoms, 486 k-points, spin-polarised): 3.4 min on 4 vCPUs (Intel Xeon)"}, {"method": "rev-vdW-DF2", "program": "VASP 6.6.1", "values": {"volume": 13.56, "a": 3.854, "c": 12.781}, "minus_measured": {"volume": -0.04, "a": -0.017, "c": 0.079}, "volume_above_measured_percent": -0.3, "magnetic_order": "none, undecided"}, {"method": "revPBE+D3", "program": "our DFT code", "values": {"volume": 13.61, "a": 3.857, "c": 12.807}, "minus_measured": {"volume": 0.01, "a": -0.014, "c": 0.105}, "volume_above_measured_percent": 0.1, "magnetic_order": "none", "vCPU_hours": 0.84, "longest_run": "Our DFT code, revPBE+D3 single point (14 atoms, 64 k-points, spin-polarised, light settings): 94 s on 4 vCPUs (Intel Xeon)"}, {"method": "rVV10", "program": "VASP 6.6.1", "values": {"volume": 14.07, "a": 3.905, "c": 12.922}, "minus_measured": {"volume": 0.47, "a": 0.034, "c": 0.22}, "volume_above_measured_percent": 3.5, "magnetic_order": "antiferromagnetic"}, {"method": "vdW-DF-cx", "program": "VASP 6.6.1", "values": {"volume": 13.42, "a": 3.842, "c": 12.734}, "minus_measured": {"volume": -0.18, "a": -0.029, "c": 0.032}, "volume_above_measured_percent": -1.3, "magnetic_order": "ferromagnetic"}, {"method": "vdW-DF2", "program": "VASP 6.6.1", "values": {"volume": 14.71, "a": 3.961, "c": 13.133}, "minus_measured": {"volume": 1.11, "a": 0.09, "c": 0.431}, "volume_above_measured_percent": 8.2, "magnetic_order": "antiferromagnetic"}, {"method": "vdW-DF3-opt2", "program": "VASP 6.6.1", "values": {"volume": 13.55, "a": 3.853, "c": 12.777}, "minus_measured": {"volume": -0.05, "a": -0.018, "c": 0.075}, "volume_above_measured_percent": -0.4, "magnetic_order": "antiferromagnetic, undecided"}], "meta-GGAs": [{"method": "LAK", "program": "VASP 6.6.1", "values": {"volume": 14.17, "a": 3.932, "c": 12.829}, "minus_measured": {"volume": 0.57, "a": 0.061, "c": 0.127}, "volume_above_measured_percent": 4.2, "magnetic_order": "ferromagnetic, undecided"}, {"method": "MS2", "program": "VASP 6.6.1", "notes": ["In our tests on magnetic metals, MS2's runs in VASP on one structure settled in states up to 0.17 eV per atom apart."], "values": {"volume": 13.69, "a": 3.891, "c": 12.663}, "minus_measured": {"volume": 0.09, "a": 0.02, "c": -0.039}, "volume_above_measured_percent": 0.7, "magnetic_order": "ferromagnetic, undecided"}, {"method": "revTPSS", "program": "VASP 6.6.1", "values": {"volume": 13.64, "a": 3.869, "c": 12.759}, "minus_measured": {"volume": 0.04, "a": -0.002, "c": 0.057}, "volume_above_measured_percent": 0.3, "magnetic_order": "antiferromagnetic"}, {"method": "r²SCAN", "program": "our DFT code", "values": {"volume": 13.72, "a": 3.89, "c": 12.691}, "minus_measured": {"volume": 0.12, "a": 0.019, "c": -0.011}, "volume_above_measured_percent": 0.9, "magnetic_order": "ferromagnetic, undecided", "vCPU_hours": 1.9, "longest_run": "Our DFT code, r²SCAN relaxation (28 atoms, 120 k-points, spin-polarised, 6 steps): 87 s on 16 vCPUs (AMD EPYC)"}, {"method": "r²SCAN", "program": "VASP 6.6.1", "values": {"volume": 13.73, "a": 3.895, "c": 12.665}, "minus_measured": {"volume": 0.13, "a": 0.024, "c": -0.037}, "volume_above_measured_percent": 1.0, "magnetic_order": "ferromagnetic, undecided"}, {"method": "r²SCAN+D3", "program": "our DFT code", "values": {"volume": 13.59, "a": 3.879, "c": 12.646}, "minus_measured": {"volume": -0.01, "a": 0.008, "c": -0.056}, "volume_above_measured_percent": 0.0, "magnetic_order": "ferromagnetic, undecided", "vCPU_hours": 2.7, "longest_run": "Our DFT code, r²SCAN+D3 relaxation (14 atoms, 540 k-points, spin-polarised, 5 steps): 2.0 min on 16 vCPUs (AMD EPYC)"}, {"method": "r²SCAN+D4", "program": "our DFT code", "values": {"volume": 13.63, "a": 3.883, "c": 12.661}, "minus_measured": {"volume": 0.03, "a": 0.012, "c": -0.041}, "volume_above_measured_percent": 0.3, "magnetic_order": "ferromagnetic, undecided", "vCPU_hours": 3.3, "longest_run": "Our DFT code, r²SCAN+D4 relaxation (28 atoms, 120 k-points, spin-polarised, 6 steps): 3.3 min on 16 vCPUs (AMD EPYC)"}, {"method": "r²SCAN+rVV10", "program": "our DFT code", "values": {"volume": 13.56, "a": 3.874, "c": 12.652}, "minus_measured": {"volume": -0.04, "a": 0.003, "c": -0.05}, "volume_above_measured_percent": -0.2, "magnetic_order": "ferrimagnetic, undecided", "vCPU_hours": 12, "longest_run": "Our DFT code, r²SCAN+rVV10 relaxation (28 atoms, 120 k-points, spin-polarised, 12 steps): 9.3 min on 16 vCPUs (AMD EPYC)"}, {"method": "SCAN", "program": "VASP 6.6.1", "values": {"volume": 13.62, "a": 3.882, "c": 12.655}, "minus_measured": {"volume": 0.02, "a": 0.011, "c": -0.047}, "volume_above_measured_percent": 0.2, "magnetic_order": "ferromagnetic"}], "hybrid functionals": [{"method": "B3LYP", "program": "our DFT code", "values": {"volume": 14.07, "a": 3.914, "c": 12.857}, "minus_measured": {"volume": 0.47, "a": 0.043, "c": 0.155}, "volume_above_measured_percent": 3.5, "magnetic_order": "antiferromagnetic, undecided", "vCPU_hours": 32, "longest_run": "Our DFT code, B3LYP relaxation (14 atoms, 100 k-points, spin-polarised, 5 steps): 26 min on 16 vCPUs (Intel Xeon)"}, {"method": "HSE06", "program": "our DFT code", "values": {"volume": 13.62, "a": 3.873, "c": 12.709}, "minus_measured": {"volume": 0.02, "a": 0.002, "c": 0.007}, "volume_above_measured_percent": 0.2, "magnetic_order": "antiferromagnetic, undecided", "vCPU_hours": 22, "longest_run": "Our DFT code, HSE06 relaxation (14 atoms, 100 k-points, spin-polarised, 7 steps): 14 min on 16 vCPUs (AMD EPYC)"}, {"method": "HSE06+D3", "program": "our DFT code", "values": {"volume": 13.26, "a": 3.842, "c": 12.577}, "minus_measured": {"volume": -0.34, "a": -0.029, "c": -0.125}, "volume_above_measured_percent": -2.5, "magnetic_order": "antiferromagnetic, undecided", "vCPU_hours": 185, "longest_run": "Our DFT code, HSE06+D3 relaxation (28 atoms, 64 k-points, spin-polarised, 9 steps): 3.4 h on 32 vCPUs (AMD EPYC)"}, {"method": "HSEsol", "program": "our DFT code", "values": {"volume": 13.24, "a": 3.839, "c": 12.578}, "minus_measured": {"volume": -0.36, "a": -0.032, "c": -0.124}, "volume_above_measured_percent": -2.6, "magnetic_order": "antiferromagnetic, undecided", "vCPU_hours": 26, "longest_run": "Our DFT code, HSEsol single point (14 atoms, 100 k-points, spin-polarised): 15 min on 16 vCPUs (AMD EPYC)"}, {"method": "PBE0", "program": "our DFT code", "values": {"volume": 13.62, "a": 3.874, "c": 12.701}, "minus_measured": {"volume": 0.02, "a": 0.003, "c": -0.001}, "volume_above_measured_percent": 0.2, "magnetic_order": "antiferromagnetic", "vCPU_hours": 24, "longest_run": "Our DFT code, PBE0 relaxation (14 atoms, 100 k-points, spin-polarised, 6 steps): 13 min on 16 vCPUs (AMD EPYC)"}, {"method": "r²SCAN0", "program": "our DFT code", "values": {"volume": 13.51, "a": 3.865, "c": 12.661}, "minus_measured": {"volume": -0.09, "a": -0.006, "c": -0.041}, "volume_above_measured_percent": -0.6, "magnetic_order": "antiferromagnetic", "vCPU_hours": 28, "longest_run": "Our DFT code, r²SCAN0 relaxation (14 atoms, 100 k-points, spin-polarised, 7 steps): 24 min on 16 vCPUs (AMD EPYC)"}, {"method": "r²SCANh", "program": "our DFT code", "values": {"volume": 13.63, "a": 3.874, "c": 12.718}, "minus_measured": {"volume": 0.03, "a": 0.003, "c": 0.016}, "volume_above_measured_percent": 0.3, "magnetic_order": "antiferromagnetic, undecided", "vCPU_hours": 29, "longest_run": "Our DFT code, r²SCANh relaxation (14 atoms, 100 k-points, spin-polarised, 8 steps): 29 min on 16 vCPUs (AMD EPYC)"}]}, "without_a_value": [{"methods": ["OFR2 in VASP"], "why": "Our set-up doesn't run it."}]}